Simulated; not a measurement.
{"formula": "Ba2YCu4O8", "space_group": "Cmmm", "property": "cell", "units": {"volume": "Å³ per atom", "a": "Å", "b": "Å", "c": "Å"}, "notes": ["The measured volume is a single paper's, mostly at room temperature, and other papers' can differ from it by 1 or 2%.", "A calculated cell leaves out zero-point and thermal expansion, unless its method names them.", "The starting structure is a measured one from the Crystallography Open Database, with 15 atoms in the primitive cell.", "The ground states with a U are in r²SCAN+U (U = 3 eV on Cu).", "Each ground state has the lowest of a few collinear magnetic orders, which needn't be the real crystal's.", "A method without structure_from relaxed the crystal itself. Its time sums all of its runs on this crystal, with any search of magnetic orders. A method with structure_from starts from that ground state, whose runs its time leaves out, and so does one with relaxed_again_from, which then relaxes the crystal by its own method. Runs on elements and free atoms, which many crystals share, are mostly left out too. Machines differ, so like runs' times can differ severalfold. K-points are counted before symmetry."], "notes_on_several_methods": [{"methods": ["PBEsol, at 300 K with vibrations, on the crystal relaxed again in that", "LAK", "r²SCAN", "r²SCAN+D3", "r²SCAN+D4", "r²SCAN+rVV10", "SCAN", "r²SCAN, at 300 K with vibrations"], "note": "The ground state's runs didn't search the filling of the open d or f shell, so a state of lower energy, perhaps with a gap, may have been missed."}], "measured": [{"quantity": "volume", "value": 13.49, "conditions": "at 295 K", "source": "Lightfoot et al., Acta Crystallographica C, 1991; COD 1000031"}, {"quantity": "a", "value": 3.871, "conditions": "at 295 K", "source": "Lightfoot et al., Acta Crystallographica C, 1991; COD 1000031"}, {"quantity": "b", "value": 27.231, "conditions": "at 295 K", "source": "Lightfoot et al., Acta Crystallographica C, 1991; COD 1000031"}, {"quantity": "c", "value": 3.84, "conditions": "at 295 K", "source": "Lightfoot et al., Acta Crystallographica C, 1991; COD 1000031"}], "calculated": {"the local density approximation": [{"method": "LDA", "program": "our DFT code", "values": {"volume": 12.68, "a": 3.794, "b": 26.434, "c": 3.793}, "minus_measured": {"volume": -0.81, "a": -0.077, "b": -0.797, "c": -0.047}, "volume_above_measured_percent": -6.0, "magnetic_order": "none", "vCPU_hours": 0.74, "longest_run": "Our DFT code, LDA single point (30 atoms, 60 k-points, spin-polarised, light settings): 34 s on 4 vCPUs (AMD EPYC)"}], "GGAs": [{"method": "BLYP", "program": "our DFT code", "values": {"volume": 14.49, "a": 3.927, "b": 28.203, "c": 3.925}, "minus_measured": {"volume": 1.0, "a": 0.056, "b": 0.972, "c": 0.085}, "volume_above_measured_percent": 7.4, "magnetic_order": "none", "vCPU_hours": 0.49, "longest_run": "Our DFT code, BLYP single point (30 atoms, 48 k-points, spin-polarised, light settings): 31 s on 4 vCPUs (AMD EPYC)"}, {"method": "PBE", "program": "our DFT code", "values": {"volume": 13.84, "a": 3.886, "b": 27.509, "c": 3.884}, "minus_measured": {"volume": 0.35, "a": 0.015, "b": 0.278, "c": 0.044}, "volume_above_measured_percent": 2.6, "magnetic_order": "none", "vCPU_hours": 0.74, "longest_run": "Our DFT code, PBE single point (30 atoms, 48 k-points, spin-polarised, light settings): 32 s on 4 vCPUs (AMD EPYC)"}, {"method": "PBEsol", "program": "our DFT code", "values": {"volume": 13.15, "a": 3.836, "b": 26.833, "c": 3.832}, "minus_measured": {"volume": -0.34, "a": -0.035, "b": -0.398, "c": -0.008}, "volume_above_measured_percent": -2.6, "magnetic_order": "none", "vCPU_hours": 0.67, "longest_run": "Our DFT code, PBEsol single point (30 atoms, 60 k-points, spin-polarised, light settings): 32 s on 4 vCPUs (AMD EPYC)"}, {"method": "revPBE", "program": "our DFT code", "values": {"volume": 14.26, "a": 3.914, "b": 27.959, "c": 3.908}, "minus_measured": {"volume": 0.77, "a": 0.043, "b": 0.728, "c": 0.068}, "volume_above_measured_percent": 5.7, "magnetic_order": "none", "vCPU_hours": 1.1, "longest_run": "Our DFT code, revPBE single point (30 atoms, 96 k-points, spin-polarised, light settings): 29 s on 16 vCPUs (Intel Xeon)"}, {"method": "RPBE", "program": "our DFT code", "values": {"volume": 14.42, "a": 3.92, "b": 28.13, "c": 3.924}, "minus_measured": {"volume": 0.93, "a": 0.049, "b": 0.899, "c": 0.084}, "volume_above_measured_percent": 6.9, "magnetic_order": "none", "vCPU_hours": 0.91, "longest_run": "Our DFT code, RPBE single point (30 atoms, 96 k-points, spin-polarised, light settings): 29 s on 16 vCPUs (Intel Xeon)"}, {"method": "PBEsol, at 300 K with vibrations, on the crystal relaxed again in that", "program": "Our DFT code; the learned potential PET-OMAD; the learned potential PET-MAD; the learned potential PET-OMat", "relaxed_again_from": "r²SCAN", "calculation": "quasi-harmonic phonons", "notes": ["Learned potentials only chose its wavevectors and screened its stability."], "values": {"volume": 13.33}, "details": {"volume": "and 13.13 without them"}, "minus_measured": {"volume": -0.16}, "vCPU_hours": 22, "longest_run": "Our DFT code, PBEsol single point (60 atoms, 60 k-points): 2.8 min on 16 vCPUs (Intel Xeon)"}], "GGAs with dispersion forces": [{"method": "BEEF-vdW", "program": "VASP 6.6.1", "values": {"volume": 14.13, "a": 3.927, "b": 27.749, "c": 3.891}, "minus_measured": {"volume": 0.64, "a": 0.056, "b": 0.518, "c": 0.051}, "volume_above_measured_percent": 4.8, "magnetic_order": "none"}, {"method": "optB86b-vdW", "program": "VASP 6.6.1", "values": {"volume": 13.43, "a": 3.887, "b": 27.012, "c": 3.838}, "minus_measured": {"volume": -0.06, "a": 0.016, "b": -0.219, "c": -0.002}, "volume_above_measured_percent": -0.4, "magnetic_order": "none"}, {"method": "PBE+D3", "program": "our DFT code", "values": {"volume": 13.45, "a": 3.877, "b": 27.095, "c": 3.842}, "minus_measured": {"volume": -0.04, "a": 0.006, "b": -0.136, "c": 0.002}, "volume_above_measured_percent": -0.3, "magnetic_order": "none", "vCPU_hours": 0.82, "longest_run": "Our DFT code, PBE+D3 single point (30 atoms, 60 k-points, spin-polarised, light settings): 36 s on 4 vCPUs (AMD EPYC)"}, {"method": "rev-vdW-DF2", "program": "VASP 6.6.1", "values": {"volume": 13.48, "a": 3.89, "b": 27.043, "c": 3.844}, "minus_measured": {"volume": -0.01, "a": 0.019, "b": -0.188, "c": 0.004}, "volume_above_measured_percent": -0.1, "magnetic_order": "none"}, {"method": "revPBE+D3", "program": "our DFT code", "values": {"volume": 13.47, "a": 3.89, "b": 27.102, "c": 3.834}, "minus_measured": {"volume": -0.02, "a": 0.019, "b": -0.129, "c": -0.006}, "volume_above_measured_percent": -0.1, "magnetic_order": "none", "vCPU_hours": 0.78, "longest_run": "Our DFT code, revPBE+D3 single point (30 atoms, 60 k-points, spin-polarised, light settings): 32 s on 4 vCPUs (AMD EPYC)"}, {"method": "rVV10", "program": "VASP 6.6.1", "values": {"volume": 13.94, "a": 3.929, "b": 27.439, "c": 3.879}, "minus_measured": {"volume": 0.45, "a": 0.058, "b": 0.208, "c": 0.039}, "volume_above_measured_percent": 3.3, "magnetic_order": "none"}, {"method": "vdW-DF-cx", "program": "VASP 6.6.1", "values": {"volume": 13.26, "a": 3.872, "b": 26.849, "c": 3.826}, "minus_measured": {"volume": -0.23, "a": 0.001, "b": -0.382, "c": -0.014}, "volume_above_measured_percent": -1.7, "magnetic_order": "none"}, {"method": "vdW-DF2", "program": "VASP 6.6.1", "values": {"volume": 14.77, "a": 3.989, "b": 28.214, "c": 3.938}, "minus_measured": {"volume": 1.28, "a": 0.118, "b": 0.983, "c": 0.098}, "volume_above_measured_percent": 9.5, "magnetic_order": "none"}, {"method": "vdW-DF3-opt2", "program": "VASP 6.6.1", "values": {"volume": 13.41, "a": 3.884, "b": 27, "c": 3.836}, "minus_measured": {"volume": -0.08, "a": 0.013, "b": -0.231, "c": -0.004}, "volume_above_measured_percent": -0.6, "magnetic_order": "none"}], "meta-GGAs": [{"method": "LAK", "program": "VASP 6.6.1", "values": {"volume": 13.99, "a": 3.906, "b": 27.531, "c": 3.902}, "minus_measured": {"volume": 0.5, "a": 0.035, "b": 0.3, "c": 0.062}, "volume_above_measured_percent": 3.7, "magnetic_order": "antiferromagnetic"}, {"method": "revTPSS", "program": "VASP 6.6.1", "values": {"volume": 13.26, "a": 3.873, "b": 26.751, "c": 3.839}, "minus_measured": {"volume": -0.23, "a": 0.002, "b": -0.48, "c": -0.001}, "volume_above_measured_percent": -1.7, "magnetic_order": "none"}, {"method": "r²SCAN", "program": "our DFT code", "values": {"volume": 13.43, "a": 3.854, "b": 27.102, "c": 3.857}, "minus_measured": {"volume": -0.06, "a": -0.017, "b": -0.129, "c": 0.017}, "volume_above_measured_percent": -0.5, "magnetic_order": "antiferromagnetic", "vCPU_hours": 3.4, "longest_run": "Our DFT code, r²SCAN single point (30 atoms, 60 k-points, spin-polarised, light settings): 2.4 min on 16 vCPUs (Intel Xeon)"}, {"method": "r²SCAN", "program": "VASP 6.6.1", "values": {"volume": 13.44, "a": 3.859, "b": 27.075, "c": 3.858}, "minus_measured": {"volume": -0.05, "a": -0.012, "b": -0.156, "c": 0.018}, "volume_above_measured_percent": -0.4, "magnetic_order": "antiferromagnetic"}, {"method": "r²SCAN+D3", "program": "our DFT code", "values": {"volume": 13.26, "a": 3.847, "b": 26.929, "c": 3.84}, "minus_measured": {"volume": -0.23, "a": -0.024, "b": -0.302, "c": 0.0}, "volume_above_measured_percent": -1.7, "magnetic_order": "antiferromagnetic", "vCPU_hours": 3.0, "longest_run": "Our DFT code, r²SCAN+D3 single point with band energies (30 atoms, 242 k-points, bands at 164 k-points, spin-polarised): 1.7 min on 16 vCPUs (AMD EPYC)"}, {"method": "r²SCAN+D4", "program": "our DFT code", "values": {"volume": 13.31, "a": 3.849, "b": 26.991, "c": 3.844}, "minus_measured": {"volume": -0.18, "a": -0.022, "b": -0.24, "c": 0.004}, "volume_above_measured_percent": -1.3, "magnetic_order": "antiferromagnetic", "vCPU_hours": 3.4, "longest_run": "Our DFT code, r²SCAN+D4 single point with band energies (30 atoms, 242 k-points, bands at 164 k-points, spin-polarised): 2.6 min on 16 vCPUs (AMD EPYC)"}, {"method": "r²SCAN+rVV10", "program": "our DFT code", "values": {"volume": 13.25, "a": 3.849, "b": 26.899, "c": 3.84}, "minus_measured": {"volume": -0.24, "a": -0.022, "b": -0.332, "c": 0.0}, "volume_above_measured_percent": -1.8, "magnetic_order": "antiferromagnetic", "vCPU_hours": 3.3, "longest_run": "Our DFT code, r²SCAN+rVV10 single point with band energies (30 atoms, 242 k-points, bands at 164 k-points, spin-polarised): 2.4 min on 16 vCPUs (Intel Xeon)"}, {"method": "SCAN", "program": "VASP 6.6.1", "values": {"volume": 13.36, "a": 3.851, "b": 27, "c": 3.854}, "minus_measured": {"volume": -0.13, "a": -0.02, "b": -0.231, "c": 0.014}, "volume_above_measured_percent": -1.0, "magnetic_order": "antiferromagnetic"}, {"method": "r²SCAN, at 300 K with vibrations", "program": "Our DFT code; the learned potential PET-OMat; the learned potential PET-OMAD; the learned potential PET-MAD", "structure_from": "r²SCAN", "calculation": "quasi-harmonic phonons", "magnetic_order_of_its_ground_state": "antiferromagnetic", "notes": ["Learned potentials only chose its wavevectors and screened its stability."], "values": {"volume": 13.61}, "details": {"volume": "and 13.43 without them"}, "minus_measured": {"volume": 0.12}, "vCPU_hours": 74, "longest_run": "Our DFT code, r²SCAN single point (60 atoms, 36 k-points, spin-polarised): 11 min on 16 vCPUs (Intel Xeon)"}], "functionals with a Hubbard U": [{"method": "r²SCAN+U", "program": "our DFT code", "values": {"volume": 13.57, "a": 3.859, "b": 27.271, "c": 3.867}, "minus_measured": {"volume": 0.08, "a": -0.012, "b": 0.04, "c": 0.027}, "volume_above_measured_percent": 0.6, "magnetic_order": "ferrimagnetic, undecided", "vCPU_hours": 9.4, "longest_run": "Our DFT code, r²SCAN+U single point with band energies (30 atoms, 242 k-points, bands at 167 k-points, spin-polarised): 5.3 min on 16 vCPUs (Intel Xeon)"}], "hybrid functionals": [{"method": "B3LYP", "program": "our DFT code", "values": {"volume": 14.12, "a": 3.877, "b": 28.004, "c": 3.902}, "minus_measured": {"volume": 0.63, "a": 0.006, "b": 0.773, "c": 0.062}, "volume_above_measured_percent": 4.7, "magnetic_order": "ferrimagnetic", "vCPU_hours": 104, "longest_run": "Our DFT code, B3LYP relaxation (30 atoms, 30 k-points, spin-polarised, 8 steps): 65 min on 32 vCPUs (Intel Xeon)"}, {"method": "HSE06", "program": "our DFT code", "values": {"volume": 13.64, "a": 3.851, "b": 27.531, "c": 3.859}, "minus_measured": {"volume": 0.15, "a": -0.02, "b": 0.3, "c": 0.019}, "volume_above_measured_percent": 1.1, "magnetic_order": "ferrimagnetic", "vCPU_hours": 130, "longest_run": "Our DFT code, HSE06 relaxation (30 atoms, 30 k-points, spin-polarised, 10 steps): 69 min on 32 vCPUs (AMD EPYC)"}, {"method": "HSE06+D3", "program": "our DFT code", "values": {"volume": 13.16, "a": 3.831, "b": 27.019, "c": 3.813}, "minus_measured": {"volume": -0.33, "a": -0.04, "b": -0.212, "c": -0.027}, "volume_above_measured_percent": -2.5, "magnetic_order": "ferrimagnetic", "vCPU_hours": 132, "longest_run": "Our DFT code, HSE06+D3 relaxation (30 atoms, 30 k-points, spin-polarised, 8 steps): 63 min on 32 vCPUs (AMD EPYC)"}, {"method": "HSEsol", "program": "our DFT code", "values": {"volume": 13.17, "a": 3.814, "b": 27.086, "c": 3.823}, "minus_measured": {"volume": -0.32, "a": -0.057, "b": -0.145, "c": -0.017}, "volume_above_measured_percent": -2.4, "magnetic_order": "ferrimagnetic", "vCPU_hours": 210, "longest_run": "Our DFT code, HSEsol relaxation (30 atoms, 30 k-points, spin-polarised, 10 steps): 77 min on 32 vCPUs (Intel Xeon)"}, {"method": "PBE0", "program": "our DFT code", "values": {"volume": 13.58, "a": 3.843, "b": 27.441, "c": 3.864}, "minus_measured": {"volume": 0.09, "a": -0.028, "b": 0.21, "c": 0.024}, "volume_above_measured_percent": 0.7, "magnetic_order": "ferrimagnetic, undecided", "vCPU_hours": 128, "longest_run": "Our DFT code, PBE0 relaxation (30 atoms, 30 k-points, spin-polarised, 8 steps): 66 min on 32 vCPUs (Intel Xeon)"}, {"method": "r²SCAN0", "program": "our DFT code", "values": {"volume": 13.43, "a": 3.837, "b": 27.291, "c": 3.847}, "minus_measured": {"volume": -0.06, "a": -0.034, "b": 0.06, "c": 0.007}, "volume_above_measured_percent": -0.5, "magnetic_order": "ferrimagnetic", "vCPU_hours": 96, "longest_run": "Our DFT code, r²SCAN0 single point (30 atoms, 30 k-points, spin-polarised): 40 min on 32 vCPUs (Intel Xeon)"}, {"method": "r²SCANh", "program": "our DFT code", "values": {"volume": 13.43, "a": 3.838, "b": 27.192, "c": 3.86}, "minus_measured": {"volume": -0.06, "a": -0.033, "b": -0.039, "c": 0.02}, "volume_above_measured_percent": -0.5, "magnetic_order": "ferrimagnetic, undecided", "vCPU_hours": 105, "longest_run": "Our DFT code, r²SCANh relaxation (30 atoms, 30 k-points, spin-polarised, 7 steps): 81 min on 32 vCPUs (Intel Xeon)"}]}, "without_a_value": [{"methods": ["AM05 in VASP"], "why": "Our set-up doesn't run it."}, {"methods": ["optB88-vdW in VASP"], "why": "Our set-up doesn't run it."}, {"methods": ["MS2 in VASP"], "why": "It gave no result. The electrons settled in another state when the bands were calculated."}, {"methods": ["OFR2 in VASP"], "why": "Our set-up doesn't run it."}, {"methods": ["AFQMC on the volume, on r²SCAN in our DFT code"], "why": "Our set-up doesn't run it: As it's set up here, AFQMC walks closed shells at one k-point, so it takes only an insulator without moments, and this crystal isn't one."}]}